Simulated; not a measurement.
{"formula": "VSi2", "space_group": "P6_422", "property": "formation and cohesive energy", "units": {"formation energy": "eV per atom", "cohesive energy": "eV per atom"}, "notes": ["A measured enthalpy of formation is usually for about 298 K, and from the elements in their standard states. It includes zero-point motion and the heat that the compound and its elements take up from 0 K, which a calculated formation energy leaves out.", "The measured volume is a single paper's, mostly at room temperature, and other papers' can differ from it by 1 or 2%.", "The starting structure is a measured one from the Crystallography Open Database, with 9 atoms in the primitive cell.", "Each ground state has the lowest of a few collinear magnetic orders, which needn't be the real crystal's.", "A method without structure_from relaxed the crystal itself. Its time sums all of its runs on this crystal, with any search of magnetic orders. A method with structure_from starts from that ground state, whose runs its time leaves out, and so does one with relaxed_again_from, which then relaxes the crystal by its own method. Runs on elements and free atoms, which many crystals share, are mostly left out too. Machines differ, so like runs' times can differ severalfold. K-points are counted before symmetry."], "measured": [{"quantity": "enthalpy of formation", "value": -0.388, "conditions": "give or take 0.021, by high-temperature calorimetry, taken here to be of the form with space group P6_422", "source": "Topor and Kleppa, Metallurgical Transactions A, 1986"}, {"quantity": "cohesive energy", "value": 5.28, "conditions": "as an enthalpy, which we made from the first enthalpy of formation above and the elements' measured enthalpies of atomisation at 298 K", "source": "for the elements, McBride et al., NASA Glenn Coefficients for Calculating Thermodynamic Properties of Individual Species, 2002; Cox et al., CODATA Key Values for Thermodynamics, 1989", "remark": "Vibrations, and the free atoms' spin–orbit coupling, usually put such a value below the cohesive energy that is calculated without them, most of all with light or with heavy elements."}], "calculated": {"learned potentials": [{"method": "MACE-MPA-0 (a learned potential that was trained on PBE), at its own relaxed structure and not DFT's", "program": "UPET 0.3.1; MACE 0.3.16; ASE 3.30", "values": {"formation energy": -0.486}, "minus_measured": {"formation energy": -0.098}, "vCPU_hours": 0.23, "longest_run": "The learned potentials MACE-MPA-0, PET-MAD, PET-OMat and PET-OMATPES, relaxation in each (22 atoms): 33 s on 4 vCPUs (AMD EPYC)", "time_is_shared_with": ["PET-OMATPES", "PET-OMat"]}, {"method": "PET-OMat (a learned potential that was trained on PBE), at its own relaxed structure and not DFT's", "program": "UPET 0.3.1; MACE 0.3.16; ASE 3.30", "values": {"formation energy": -0.482}, "minus_measured": {"formation energy": -0.094}, "vCPU_hours": 0.23, "longest_run": "The learned potentials MACE-MPA-0, PET-MAD, PET-OMat and PET-OMATPES, relaxation in each (22 atoms): 33 s on 4 vCPUs (AMD EPYC)", "time_is_shared_with": ["PET-OMATPES", "MACE-MPA-0"]}, {"method": "PET-OMATPES (a learned potential that was trained on r²SCAN), at its own relaxed structure and not DFT's", "program": "UPET 0.3.1; MACE 0.3.16; ASE 3.30", "values": {"formation energy": -0.458}, "minus_measured": {"formation energy": -0.07}, "vCPU_hours": 0.23, "longest_run": "The learned potentials MACE-MPA-0, PET-MAD, PET-OMat and PET-OMATPES, relaxation in each (22 atoms): 33 s on 4 vCPUs (AMD EPYC)", "time_is_shared_with": ["PET-OMat", "MACE-MPA-0"]}], "the local density approximation": [{"method": "LDA", "program": "our DFT code", "notes": ["Its PAW files were made for PBE, and in tests two programs' LDA formation energies typically differed by 0.01 eV per atom, and by 0.02 in oxides."], "values": {"formation energy": -0.579}, "minus_measured": {"formation energy": -0.191}, "volume_above_measured_percent": -5.0, "magnetic_order": "none", "vCPU_hours": 0.53, "longest_run": "Our DFT code, LDA relaxation (9 atoms, 968 k-points, 4 steps): 1.8 min on 4 vCPUs (Intel Xeon)"}], "GGAs": [{"method": "AM05", "program": "VASP 6.6.1", "values": {"formation energy": -0.651}, "minus_measured": {"formation energy": -0.263}, "volume_above_measured_percent": -3.6, "magnetic_order": "none"}, {"method": "BLYP", "program": "our DFT code", "values": {"formation energy": -0.116}, "minus_measured": {"formation energy": 0.272}, "volume_above_measured_percent": 4.5, "magnetic_order": "none", "vCPU_hours": 0.36, "longest_run": "Our DFT code, BLYP single point (18 atoms, 192 k-points, spin-polarised, light settings): 33 s on 4 vCPUs (AMD EPYC)"}, {"method": "PBE", "program": "VASP 6.6.1", "values": {"formation energy": -0.483}, "minus_measured": {"formation energy": -0.095}, "volume_above_measured_percent": -0.4, "magnetic_order": "none"}, {"method": "PBE", "program": "our DFT code", "values": {"formation energy": -0.484}, "minus_measured": {"formation energy": -0.096}, "volume_above_measured_percent": -0.4, "magnetic_order": "none", "vCPU_hours": 0.5, "longest_run": "Our DFT code, PBE relaxation (9 atoms, 968 k-points, 4 steps): 1.8 min on 4 vCPUs (Intel Xeon)"}, {"method": "PBEsol", "program": "our DFT code", "values": {"formation energy": -0.592}, "minus_measured": {"formation energy": -0.204}, "volume_above_measured_percent": -3.0, "magnetic_order": "none", "vCPU_hours": 0.53, "longest_run": "Our DFT code, PBEsol relaxation (9 atoms, 968 k-points, 4 steps): 1.7 min on 4 vCPUs (Intel Xeon)"}, {"method": "PBEsol", "program": "VASP 6.6.1", "values": {"formation energy": -0.592}, "minus_measured": {"formation energy": -0.204}, "volume_above_measured_percent": -2.9, "magnetic_order": "none"}, {"method": "revPBE", "program": "our DFT code", "values": {"formation energy": -0.459}, "minus_measured": {"formation energy": -0.071}, "volume_above_measured_percent": 0.8, "magnetic_order": "none", "vCPU_hours": 0.52, "longest_run": "Our DFT code, revPBE relaxation (9 atoms, 968 k-points, 4 steps): 90 s on 4 vCPUs (Intel Xeon)"}, {"method": "RPBE", "program": "our DFT code", "values": {"formation energy": -0.449}, "minus_measured": {"formation energy": -0.061}, "volume_above_measured_percent": 1.3, "magnetic_order": "none", "vCPU_hours": 0.54, "longest_run": "Our DFT code, RPBE relaxation (9 atoms, 968 k-points, 4 steps): 1.8 min on 4 vCPUs (Intel Xeon)"}], "GGAs with dispersion forces": [{"method": "BEEF-vdW", "program": "VASP 6.6.1", "values": {"formation energy": -0.466}, "minus_measured": {"formation energy": -0.078}, "volume_above_measured_percent": -1.1, "magnetic_order": "none"}, {"method": "optB86b-vdW", "program": "VASP 6.6.1", "values": {"formation energy": -0.467}, "minus_measured": {"formation energy": -0.079}, "volume_above_measured_percent": -1.0, "magnetic_order": "none"}, {"method": "optB88-vdW", "program": "VASP 6.6.1", "values": {"formation energy": -0.331}, "minus_measured": {"formation energy": 0.057}, "volume_above_measured_percent": 0.7, "magnetic_order": "none"}, {"method": "PBE+D3", "program": "our DFT code", "values": {"formation energy": -0.615}, "minus_measured": {"formation energy": -0.227}, "volume_above_measured_percent": -4.5, "magnetic_order": "none", "vCPU_hours": 0.48, "longest_run": "Our DFT code, PBE+D3 relaxation (9 atoms, 968 k-points, 4 steps): 81 s on 4 vCPUs (Intel Xeon)"}, {"method": "rev-vdW-DF2", "program": "VASP 6.6.1", "values": {"formation energy": -0.46}, "minus_measured": {"formation energy": -0.072}, "volume_above_measured_percent": -0.9, "magnetic_order": "none"}, {"method": "revPBE+D3", "program": "our DFT code", "values": {"formation energy": -0.722}, "minus_measured": {"formation energy": -0.334}, "volume_above_measured_percent": -7.0, "magnetic_order": "none", "vCPU_hours": 0.49, "longest_run": "Our DFT code, revPBE+D3 relaxation (9 atoms, 968 k-points, 4 steps): 1.7 min on 4 vCPUs (Intel Xeon)"}, {"method": "rVV10", "program": "VASP 6.6.1", "values": {"formation energy": -0.344}, "minus_measured": {"formation energy": 0.044}, "volume_above_measured_percent": 0.2, "magnetic_order": "none"}, {"method": "vdW-DF-cx", "program": "VASP 6.6.1", "values": {"formation energy": -0.533}, "minus_measured": {"formation energy": -0.145}, "volume_above_measured_percent": -1.8, "magnetic_order": "none"}, {"method": "vdW-DF2", "program": "VASP 6.6.1", "values": {"formation energy": -0.033}, "minus_measured": {"formation energy": 0.355}, "volume_above_measured_percent": 5.1, "magnetic_order": "none"}, {"method": "vdW-DF3-opt2", "program": "VASP 6.6.1", "values": {"formation energy": -0.471}, "minus_measured": {"formation energy": -0.083}, "volume_above_measured_percent": -1.2, "magnetic_order": "none"}, {"method": "BEEF-vdW, with its ensemble's spread", "program": "VASP 6.6.1", "relaxed_again_from": "r²SCAN", "uncertainty_of_the_calculation": {"formation energy": 0.28}, "values": {"formation energy": -0.466}, "minus_measured": {"formation energy": -0.078}}], "meta-GGAs": [{"method": "LAK", "program": "VASP 6.6.1", "values": {"formation energy": -0.361}, "minus_measured": {"formation energy": 0.027}, "volume_above_measured_percent": -1.4, "magnetic_order": "ferromagnetic", "notes_on_the_results": {"notes": ["Its formation energy is from bcc V (space group Im-3m, antiferromagnetic in LAK, unlike the real metal) and Si (space group Fd-3m)."]}}, {"method": "MS2", "program": "VASP 6.6.1", "values": {"formation energy": -0.365}, "minus_measured": {"formation energy": 0.023}, "volume_above_measured_percent": -2.6, "magnetic_order": "none"}, {"method": "OFR2", "program": "VASP 6.6.1", "notes": ["In our tests this functional took one or more elements, which it isn't run on, to energies that seem too low by over 0.1 eV per atom. A compound could do the same."], "values": {"formation energy": -0.44}, "minus_measured": {"formation energy": -0.052}, "volume_above_measured_percent": -2.8, "magnetic_order": "none"}, {"method": "revTPSS", "program": "VASP 6.6.1", "notes": ["In our tests this functional took one or more elements, which it isn't run on, to energies that seem too low by over 0.1 eV per atom. A compound could do the same."], "values": {"formation energy": -0.648}, "minus_measured": {"formation energy": -0.26}, "volume_above_measured_percent": -3.2, "magnetic_order": "none"}, {"method": "r²SCAN", "program": "our DFT code", "values": {"formation energy": -0.465, "cohesive energy": 5.13}, "minus_measured": {"formation energy": -0.077, "cohesive energy": -0.15}, "volume_above_measured_percent": -2.6, "magnetic_order": "ferromagnetic, undecided", "vCPU_hours": 1.1, "longest_run": "Our DFT code, r²SCAN single point (9 atoms, 968 k-points, spin-polarised): 83 s on 4 vCPUs (Intel Xeon)"}, {"method": "r²SCAN", "program": "VASP 6.6.1", "values": {"formation energy": -0.458, "cohesive energy": 5.12}, "minus_measured": {"formation energy": -0.07, "cohesive energy": -0.16}, "volume_above_measured_percent": -2.5, "magnetic_order": "ferromagnetic, undecided"}, {"method": "r²SCAN+D3", "program": "our DFT code", "values": {"formation energy": -0.529}, "minus_measured": {"formation energy": -0.141}, "volume_above_measured_percent": -4.4, "magnetic_order": "ferromagnetic, undecided", "vCPU_hours": 1.2, "longest_run": "Our DFT code, r²SCAN+D3 single point (9 atoms, 384 k-points, spin-polarised, light settings): 61 s on 4 vCPUs (AMD EPYC)"}, {"method": "r²SCAN+D4", "program": "our DFT code", "values": {"formation energy": -0.513}, "minus_measured": {"formation energy": -0.125}, "volume_above_measured_percent": -3.6, "magnetic_order": "ferromagnetic, undecided", "vCPU_hours": 1.2, "longest_run": "Our DFT code, r²SCAN+D4 single point (9 atoms, 968 k-points, spin-polarised): 63 s on 4 vCPUs (AMD EPYC)"}, {"method": "r²SCAN+rVV10", "program": "our DFT code", "values": {"formation energy": -0.493, "cohesive energy": 5.35}, "minus_measured": {"formation energy": -0.105, "cohesive energy": 0.07}, "volume_above_measured_percent": -3.0, "magnetic_order": "ferromagnetic, undecided", "vCPU_hours": 1.4, "longest_run": "Our DFT code, r²SCAN+rVV10 single point (18 atoms, 192 k-points, spin-polarised, light settings): 56 s on 16 vCPUs (Intel Xeon)"}, {"method": "SCAN", "program": "VASP 6.6.1", "values": {"formation energy": -0.443}, "minus_measured": {"formation energy": -0.055}, "volume_above_measured_percent": -2.7, "magnetic_order": "ferromagnetic", "notes_on_the_results": {"notes": ["Its formation energy is from bcc V (space group Im-3m, ferromagnetic in SCAN, unlike the real metal) and Si (space group Fd-3m)."]}}], "hybrid functionals": [{"method": "HSE06", "program": "our DFT code", "values": {"formation energy": -0.53}, "minus_measured": {"formation energy": -0.142}, "volume_above_measured_percent": -3.4, "magnetic_order": "ferromagnetic", "vCPU_hours": 3.6, "longest_run": "Our DFT code, HSE06 relaxation (9 atoms, 144 k-points, spin-polarised, 4 steps): 5.1 min on 16 vCPUs (Intel Xeon)", "notes_on_the_results": {"notes": ["Its formation energy is from bcc V (space group Im-3m, ferromagnetic in the lowest state that our search found in HSE06, unlike the real metal; the moments lower it by about 35 meV per atom) and Si (space group Fd-3m)."]}}, {"method": "HSE06+D3", "program": "our DFT code", "values": {"formation energy": -0.694}, "minus_measured": {"formation energy": -0.306}, "volume_above_measured_percent": -8.0, "magnetic_order": "ferromagnetic", "vCPU_hours": 4.0, "longest_run": "Our DFT code, HSE06+D3 single point (9 atoms, 144 k-points, spin-polarised): 4.2 min on 16 vCPUs (Intel Xeon)", "notes_on_the_results": {"notes": ["Its formation energy is from bcc V (space group Im-3m, ferromagnetic in the lowest state that our search found in HSE06+D3, unlike the real metal; the moments lower it by about 35 meV per atom) and Si (space group Fd-3m)."]}}, {"method": "HSEsol", "program": "our DFT code", "values": {"formation energy": -0.596}, "minus_measured": {"formation energy": -0.208}, "volume_above_measured_percent": -5.1, "magnetic_order": "ferromagnetic", "vCPU_hours": 3.6, "longest_run": "Our DFT code, HSEsol single point (9 atoms, 144 k-points, spin-polarised): 3.0 min on 16 vCPUs (AMD EPYC)", "notes_on_the_results": {"notes": ["Its formation energy is from bcc V (space group Im-3m, ferromagnetic in the lowest state that our search found in HSEsol, unlike the real metal) and Si (space group Fd-3m)."]}}, {"method": "r²SCAN0", "program": "our DFT code", "values": {"formation energy": -0.533}, "minus_measured": {"formation energy": -0.145}, "volume_above_measured_percent": -4.9, "magnetic_order": "ferromagnetic", "vCPU_hours": 4.3, "longest_run": "Our DFT code, r²SCAN0 relaxation (9 atoms, 144 k-points, spin-polarised, 4 steps): 7.5 min on 16 vCPUs (Intel Xeon)", "notes_on_the_results": {"notes": ["Its formation energy is from bcc V (space group Im-3m, ferromagnetic in the lowest state that our search found in r²SCAN0, unlike the real metal) and Si (space group Fd-3m)."]}}], "the RPA": [{"method": "RPA", "program": "VASP 6.6.1", "structure_from": "r²SCAN", "magnetic_order_of_its_ground_state": "ferromagnetic, undecided", "uncertainty_of_the_calculation": {"formation energy": 0.03}, "notes": ["The RPA's orbitals, r²SCAN's and not PBEsol's, were chosen here partly because they matched measured energies and volumes slightly better, in tests that may have included this crystal."], "values": {"formation energy": -0.4}, "minus_measured": {"formation energy": -0.01}}]}, "without_a_value": [{"methods": ["PBE+U in our DFT code"], "why": "Our set-up doesn't run it: PBE+U's Hubbard U and elements' energies were fitted to oxides, and don't hold in an alloy."}, {"methods": ["AFQMC on cohesion, on r²SCAN in our DFT code"], "why": "Our set-up doesn't run it: As it's set up here, AFQMC walks closed shells at one k-point, so it takes only an insulator without moments, and this crystal isn't one."}, {"methods": ["diffusion Monte Carlo on cohesion, on r²SCAN in our DFT code"], "why": "Our set-up doesn't run it: As it's set up here, diffusion Monte Carlo takes only an insulator without moments, and this crystal isn't one."}]}